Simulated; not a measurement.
{"formula": "HgTe", "space_group": "F-43m", "property": "thermal expansion", "units": {"linear thermal expansion": "10⁻⁶/K"}, "notes": ["The starting structure is a measured one from the Crystallography Open Database, with 2 atoms in the primitive cell.", "A method without structure_from relaxed the crystal itself. Its time sums all of its runs on this crystal, with any search of magnetic orders. A method with structure_from starts from that ground state, whose runs its time leaves out, and so does one with relaxed_again_from, which then relaxes the crystal by its own method. Runs on elements and free atoms, which many crystals share, are mostly left out too. Machines differ, so like runs' times can differ severalfold. K-points are counted before symmetry."], "measured": [{"quantity": "linear thermal expansion", "value": 4.7, "conditions": "at 300 K", "source": "quoted by Adachi, Properties of Semiconductor Alloys, 2009"}], "calculated": {"learned potentials": [{"method": "PET-OMat, quasi-harmonic to first order, on a structure that the potential relaxed and DFT didn't, at 300 K", "program": "the learned potential PET-OMat", "relaxed_again_from": "r²SCAN+rVV10", "calculation": "quasi-harmonic phonons in a learned potential", "notes": ["This first-order formula was chosen here over the full quasi-harmonic one because it matched measured expansions better, and this crystal may have been among those compared."], "values": {"linear thermal expansion": 12.1}, "minus_measured": {"linear thermal expansion": 7.4}, "vCPU_hours": 0.04, "longest_run": "The learned potential PET-OMat, relaxation, and quasi-harmonic phonons in supercells (2-atom unit cell): 29 s on 4 vCPUs (AMD EPYC)"}], "GGAs": [{"method": "PBEsol, quasi-harmonic to first order, at 300 K, on the crystal relaxed again in that", "program": "The DFT code; the learned potential PET-OMAD; the learned potential PET-MAD; the learned potential PET-OMat", "relaxed_again_from": "r²SCAN+rVV10", "calculation": "quasi-harmonic phonons", "notes": ["Learned potentials only chose its wavevectors and screened its stability.", "This first-order formula was chosen here over the full quasi-harmonic one because it matched measured expansions better, and this crystal may have been among those compared."], "values": {"linear thermal expansion": 5.3}, "minus_measured": {"linear thermal expansion": 0.6}, "vCPU_hours": 2.3, "longest_run": "PBEsol single point (12 atoms, 100 k-points): 2.2 min on 4 vCPUs (Intel Xeon)"}]}, "without_a_value": [{"methods": ["quasi-harmonic phonons (functional: r2SCAN)", "quasi-harmonic phonons in a learned potential (potential: PET-MAD)", "quasi-harmonic phonons in a learned potential (potential: PET-OMAD)"], "why": "It ran, and gave no value of this that we count. Its report says: The expansion isn't settled, since some modes change so steeply with strain that the approximation fails by 300 K, as it does near a soft mode or in a very anharmonic crystal."}]}